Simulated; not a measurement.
{"formula": "CoS2", "space_group": "Pa-3", "property": "formation and cohesive energy", "units": {"formation energy": "eV per atom", "cohesive energy": "eV per atom"}, "notes": ["A measured enthalpy of formation is usually for about 298 K, and from the elements in their standard states. It includes zero-point motion and the heat that the compound and its elements take up from 0 K, which a calculated formation energy leaves out.", "The measured volume is a single paper's, mostly at room temperature, and other papers' can differ from it by 1 or 2%.", "The starting structure is a measured one from the Crystallography Open Database, with 12 atoms in the primitive cell.", "Each ground state has the lowest of a few collinear magnetic orders, which needn't be the real crystal's.", "A method without structure_from relaxed the crystal itself. Its time sums all of its runs on this crystal, with any search of magnetic orders. A method with structure_from starts from that ground state, whose runs its time leaves out, and so does one with relaxed_again_from, which then relaxes the crystal by its own method. Runs on elements and free atoms, which many crystals share, are mostly left out too. Machines differ, so like runs' times can differ severalfold. K-points are counted before symmetry."], "notes_on_several_methods": [{"methods": ["MACE-MPA-0 (a learned potential that was trained on PBE), at its own relaxed structure and not DFT's", "PET-OMat (a learned potential that was trained on PBE), at its own relaxed structure and not DFT's", "PET-OMATPES (a learned potential that was trained on r²SCAN), at its own relaxed structure and not DFT's", "BLYP", "PBE", "PBEsol", "revPBE", "RPBE", "BEEF-vdW", "optB86b-vdW", "optB88-vdW", "PBE+D3", "rev-vdW-DF2", "revPBE+D3", "rVV10", "vdW-DF-cx", "vdW-DF2", "vdW-DF3-opt2", "BEEF-vdW, with its ensemble's spread", "LAK", "MS2", "OFR2", "revTPSS", "r²SCAN", "r²SCAN+D3", "r²SCAN+D4", "r²SCAN+rVV10", "r²SCAN-L", "RPA"], "note": "The ground state's runs didn't search the filling of the open d or f shell, so a state of lower energy, perhaps with a gap, may have been missed."}], "measured": [{"quantity": "enthalpy of formation", "value": -0.529, "conditions": "taken here to be of the form with space group Pa-3", "source": "quoted by Tiwari et al., arXiv:2101.04767, 2021"}, {"quantity": "cohesive energy", "value": 3.92, "conditions": "as an enthalpy, which we made from the first enthalpy of formation above and the elements' measured enthalpies of atomisation at 298 K", "source": "for the elements, McBride et al., NASA Glenn Coefficients for Calculating Thermodynamic Properties of Individual Species, 2002; Cox et al., CODATA Key Values for Thermodynamics, 1989", "remark": "Vibrations, and the free atoms' spin–orbit coupling, usually put such a value below the cohesive energy that is calculated without them, most of all with light or with heavy elements."}], "calculated": {"learned potentials": [{"method": "MACE-MPA-0 (a learned potential that was trained on PBE), at its own relaxed structure and not DFT's", "program": "UPET 0.3.1; MACE 0.3.16; ASE 3.30", "values": {"formation energy": -0.345}, "minus_measured": {"formation energy": 0.184}, "vCPU_hours": 0.47, "longest_run": "The learned potentials MACE-MPA-0, PET-MAD, PET-OMat and PET-OMATPES, relaxation in each (32 atoms): 1.9 min on 4 vCPUs (AMD EPYC)", "time_is_shared_with": ["PET-OMATPES", "PET-OMat"]}, {"method": "PET-OMat (a learned potential that was trained on PBE), at its own relaxed structure and not DFT's", "program": "UPET 0.3.1; MACE 0.3.16; ASE 3.30", "values": {"formation energy": -0.342}, "minus_measured": {"formation energy": 0.187}, "vCPU_hours": 0.47, "longest_run": "The learned potentials MACE-MPA-0, PET-MAD, PET-OMat and PET-OMATPES, relaxation in each (32 atoms): 1.9 min on 4 vCPUs (AMD EPYC)", "time_is_shared_with": ["PET-OMATPES", "MACE-MPA-0"]}, {"method": "PET-OMATPES (a learned potential that was trained on r²SCAN), at its own relaxed structure and not DFT's", "program": "UPET 0.3.1; MACE 0.3.16; ASE 3.30", "notes": ["In our tests against r²SCAN, PET-OMATPES's formation energies were typically 0.1 eV too low for each Co (with a scatter of 0.1)."], "values": {"formation energy": -0.455}, "minus_measured": {"formation energy": 0.074}, "vCPU_hours": 0.47, "longest_run": "The learned potentials MACE-MPA-0, PET-MAD, PET-OMat and PET-OMATPES, relaxation in each (32 atoms): 1.9 min on 4 vCPUs (AMD EPYC)", "time_is_shared_with": ["PET-OMat", "MACE-MPA-0"]}], "the local density approximation": [{"method": "LDA", "program": "our DFT code", "notes": ["Its PAW files were made for PBE, and in tests two programs' LDA formation energies typically differed by 0.01 eV per atom, and by 0.02 in oxides."], "values": {"formation energy": -0.602}, "minus_measured": {"formation energy": -0.073}, "volume_above_measured_percent": -10.4, "magnetic_order": "none", "vCPU_hours": 2.4, "longest_run": "Our DFT code, LDA relaxation (12 atoms, 250 k-points, spin-polarised, 6 steps): 97 s on 16 vCPUs (AMD EPYC)"}], "GGAs": [{"method": "BLYP", "program": "our DFT code", "values": {"formation energy": -0.254}, "minus_measured": {"formation energy": 0.275}, "volume_above_measured_percent": 6.8, "magnetic_order": "ferromagnetic", "vCPU_hours": 2.1, "longest_run": "Our DFT code, BLYP relaxation (24 atoms, 100 k-points, spin-polarised, 6 steps): 2.1 min on 16 vCPUs (AMD EPYC)"}, {"method": "PBE", "program": "VASP 6.6.1", "values": {"formation energy": -0.359}, "minus_measured": {"formation energy": 0.17}, "volume_above_measured_percent": -1.6, "magnetic_order": "ferromagnetic"}, {"method": "PBE", "program": "our DFT code", "values": {"formation energy": -0.365}, "minus_measured": {"formation energy": 0.164}, "volume_above_measured_percent": -1.7, "magnetic_order": "ferromagnetic", "vCPU_hours": 2.6, "longest_run": "Our DFT code, PBE relaxation (24 atoms, 144 k-points, spin-polarised, 6 steps): 3.3 min on 16 vCPUs (AMD EPYC)"}, {"method": "PBEsol", "program": "our DFT code", "values": {"formation energy": -0.517}, "minus_measured": {"formation energy": 0.012}, "volume_above_measured_percent": -7.4, "magnetic_order": "ferromagnetic", "vCPU_hours": 5.7, "longest_run": "Our DFT code, PBEsol relaxation (24 atoms, 432 k-points, spin-polarised, 6 steps): 4.2 min on 16 vCPUs (AMD EPYC)"}, {"method": "PBEsol", "program": "VASP 6.6.1", "values": {"formation energy": -0.508}, "minus_measured": {"formation energy": 0.021}, "volume_above_measured_percent": -7.2, "magnetic_order": "ferromagnetic"}, {"method": "revPBE", "program": "our DFT code", "values": {"formation energy": -0.246}, "minus_measured": {"formation energy": 0.283}, "volume_above_measured_percent": 0.6, "magnetic_order": "ferromagnetic", "vCPU_hours": 2.3, "longest_run": "Our DFT code, revPBE relaxation (24 atoms, 144 k-points, spin-polarised, 6 steps): 1.9 min on 16 vCPUs (AMD EPYC)"}, {"method": "RPBE", "program": "our DFT code", "values": {"formation energy": -0.219}, "minus_measured": {"formation energy": 0.31}, "volume_above_measured_percent": 1.5, "magnetic_order": "ferromagnetic", "vCPU_hours": 1.5, "longest_run": "Our DFT code, RPBE relaxation (12 atoms, 250 k-points, spin-polarised, 8 steps): 62 s on 16 vCPUs (Intel Xeon)"}], "GGAs with dispersion forces": [{"method": "BEEF-vdW", "program": "VASP 6.6.1", "values": {"formation energy": -0.303}, "minus_measured": {"formation energy": 0.226}, "volume_above_measured_percent": 1.3, "magnetic_order": "ferromagnetic"}, {"method": "optB86b-vdW", "program": "VASP 6.6.1", "values": {"formation energy": -0.475}, "minus_measured": {"formation energy": 0.054}, "volume_above_measured_percent": -3.3, "magnetic_order": "ferromagnetic"}, {"method": "optB88-vdW", "program": "VASP 6.6.1", "values": {"formation energy": -0.46}, "minus_measured": {"formation energy": 0.069}, "volume_above_measured_percent": -0.2, "magnetic_order": "ferromagnetic"}, {"method": "PBE+D3", "program": "our DFT code", "values": {"formation energy": -0.503}, "minus_measured": {"formation energy": 0.026}, "volume_above_measured_percent": -5.5, "magnetic_order": "ferromagnetic", "vCPU_hours": 2.5, "longest_run": "Our DFT code, PBE+D3 single point (24 atoms, 432 k-points, spin-polarised): 1.9 min on 16 vCPUs (Intel Xeon)"}, {"method": "rev-vdW-DF2", "program": "VASP 6.6.1", "values": {"formation energy": -0.48}, "minus_measured": {"formation energy": 0.049}, "volume_above_measured_percent": -3.1, "magnetic_order": "ferromagnetic"}, {"method": "revPBE+D3", "program": "our DFT code", "values": {"formation energy": -0.561}, "minus_measured": {"formation energy": -0.032}, "volume_above_measured_percent": -7.1, "magnetic_order": "ferromagnetic", "vCPU_hours": 3.6, "longest_run": "Our DFT code, revPBE+D3 relaxation (24 atoms, 144 k-points, spin-polarised, 9 steps): 4.3 min on 16 vCPUs (AMD EPYC)"}, {"method": "rVV10", "program": "VASP 6.6.1", "values": {"formation energy": -0.406}, "minus_measured": {"formation energy": 0.123}, "volume_above_measured_percent": 2.5, "magnetic_order": "ferromagnetic"}, {"method": "vdW-DF-cx", "program": "VASP 6.6.1", "values": {"formation energy": -0.505}, "minus_measured": {"formation energy": 0.024}, "volume_above_measured_percent": -5.5, "magnetic_order": "ferromagnetic"}, {"method": "vdW-DF2", "program": "VASP 6.6.1", "values": {"formation energy": -0.354}, "minus_measured": {"formation energy": 0.175}, "volume_above_measured_percent": 11.8, "magnetic_order": "ferromagnetic"}, {"method": "vdW-DF3-opt2", "program": "VASP 6.6.1", "values": {"formation energy": -0.498}, "minus_measured": {"formation energy": 0.031}, "volume_above_measured_percent": -3.8, "magnetic_order": "ferromagnetic"}, {"method": "BEEF-vdW, with its ensemble's spread", "program": "VASP 6.6.1", "relaxed_again_from": "r²SCAN", "magnetic_order_of_its_ground_state": "ferromagnetic", "uncertainty_of_the_calculation": {"formation energy": 0.12}, "values": {"formation energy": -0.303}, "minus_measured": {"formation energy": 0.226}}], "meta-GGAs": [{"method": "MS2", "program": "VASP 6.6.1", "notes": ["In our tests on magnetic metals, MS2's runs in VASP on one structure settled in states up to 0.17 eV per atom apart."], "values": {"formation energy": -0.469}, "minus_measured": {"formation energy": 0.06}, "volume_above_measured_percent": -0.2, "magnetic_order": "ferromagnetic", "notes_on_the_results": {"notes": ["Its formation energy is from ferromagnetic fcc Co (space group Fm-3m, not its usual form) and orthorhombic S₈ (space group Fddd)."]}}, {"method": "OFR2", "program": "VASP 6.6.1", "notes": ["In our tests this functional took one or more elements, which it isn't run on, to energies that seem too low by over 0.1 eV per atom. A compound could do the same."], "values": {"formation energy": -0.49}, "minus_measured": {"formation energy": 0.039}, "volume_above_measured_percent": -3.1, "magnetic_order": "ferromagnetic"}, {"method": "revTPSS", "program": "VASP 6.6.1", "notes": ["In our tests this functional took one or more elements, which it isn't run on, to energies that seem too low by over 0.1 eV per atom. A compound could do the same."], "values": {"formation energy": -0.365}, "minus_measured": {"formation energy": 0.164}, "volume_above_measured_percent": -3.4, "magnetic_order": "ferromagnetic"}, {"method": "r²SCAN", "program": "our DFT code", "values": {"formation energy": -0.46, "cohesive energy": 4.01}, "minus_measured": {"formation energy": 0.069, "cohesive energy": 0.09}, "volume_above_measured_percent": -0.6, "magnetic_order": "ferromagnetic", "vCPU_hours": 5.2, "longest_run": "Our DFT code, r²SCAN relaxation (24 atoms, 144 k-points, spin-polarised, 7 steps): 6.7 min on 16 vCPUs (AMD EPYC)", "notes_on_the_results": {"notes": ["Its formation energy is from ferromagnetic fcc Co (space group Fm-3m, lower in r²SCAN than its usual form) and orthorhombic S₈ (space group Fddd)."]}}, {"method": "r²SCAN", "program": "VASP 6.6.1", "values": {"formation energy": -0.464, "cohesive energy": 3.98}, "minus_measured": {"formation energy": 0.065, "cohesive energy": 0.06}, "volume_above_measured_percent": -0.6, "magnetic_order": "ferromagnetic", "notes_on_the_results": {"notes": ["Its formation energy is from ferromagnetic fcc Co (space group Fm-3m, lower in r²SCAN than its usual form) and orthorhombic S₈ (space group Fddd)."]}}, {"method": "r²SCAN", "program": "ABINIT 10.8.3", "values": {"formation energy": -0.461}, "minus_measured": {"formation energy": 0.068}, "volume_above_measured_percent": -0.3, "magnetic_order": "ferromagnetic", "notes_on_the_results": {"notes": ["Its formation energy is from ferromagnetic fcc Co (space group Fm-3m, lower in r²SCAN than its usual form) and orthorhombic S₈ (space group Fddd)."]}}, {"method": "r²SCAN+D3", "program": "our DFT code", "values": {"formation energy": -0.51}, "minus_measured": {"formation energy": 0.019}, "volume_above_measured_percent": -2.4, "magnetic_order": "ferromagnetic", "vCPU_hours": 4.5, "longest_run": "Our DFT code, r²SCAN+D3 relaxation (24 atoms, 144 k-points, spin-polarised, 7 steps): 7.8 min on 16 vCPUs (Intel Xeon)"}, {"method": "r²SCAN+D4", "program": "our DFT code", "values": {"formation energy": -0.506}, "minus_measured": {"formation energy": 0.023}, "volume_above_measured_percent": -1.8, "magnetic_order": "ferromagnetic", "vCPU_hours": 3.4, "longest_run": "Our DFT code, r²SCAN+D4 relaxation (24 atoms, 144 k-points, spin-polarised, 7 steps): 3.4 min on 16 vCPUs (AMD EPYC)"}, {"method": "r²SCAN+rVV10", "program": "our DFT code", "values": {"formation energy": -0.504, "cohesive energy": 4.22}, "minus_measured": {"formation energy": 0.025, "cohesive energy": 0.3}, "volume_above_measured_percent": -1.8, "magnetic_order": "ferromagnetic", "vCPU_hours": 3.2, "longest_run": "Our DFT code, r²SCAN+rVV10 relaxation (24 atoms, 144 k-points, spin-polarised, 7 steps): 2.9 min on 16 vCPUs (AMD EPYC)", "notes_on_the_results": {"notes": ["Its formation energy is from ferromagnetic fcc Co (space group Fm-3m, lower in r²SCAN+rVV10 than its usual form) and orthorhombic S₈ (space group Fddd)."]}}, {"method": "r²SCAN-L", "program": "VASP 6.6.1", "notes": ["In our tests this functional took one or more elements, which it isn't run on, to energies that seem too low by over 0.1 eV per atom. A compound could do the same."], "values": {"formation energy": -0.455}, "minus_measured": {"formation energy": 0.074}, "volume_above_measured_percent": 0.3, "magnetic_order": "ferromagnetic", "notes_on_the_results": {"notes": ["Its formation energy is from ferromagnetic fcc Co (space group Fm-3m, not its usual form) and orthorhombic S₈ (space group Fddd)."]}}], "hybrid functionals": [{"method": "B3LYP", "program": "our DFT code", "values": {"formation energy": -0.43}, "minus_measured": {"formation energy": 0.099}, "volume_above_measured_percent": 14.1, "magnetic_order": "ferromagnetic", "vCPU_hours": 31, "longest_run": "Our DFT code, B3LYP single point (12 atoms, 5×5×5 k-mesh, spin-polarised): 33 min on 16 vCPUs (Intel Xeon)"}, {"method": "HSE06", "program": "our DFT code", "values": {"formation energy": -0.492}, "minus_measured": {"formation energy": 0.037}, "volume_above_measured_percent": 4.6, "magnetic_order": "ferromagnetic", "vCPU_hours": 43, "longest_run": "Our DFT code, HSE06 relaxation (12 atoms, 5×5×5 k-mesh, spin-polarised, 9 steps): 44 min on 16 vCPUs (AMD EPYC)"}, {"method": "HSE06+D3", "program": "our DFT code", "values": {"formation energy": -0.599}, "minus_measured": {"formation energy": -0.07}, "volume_above_measured_percent": -1.2, "magnetic_order": "ferromagnetic, undecided", "vCPU_hours": 26, "longest_run": "Our DFT code, HSE06+D3 relaxation (12 atoms, 5×5×5 k-mesh, spin-polarised, 7 steps): 24 min on 16 vCPUs (AMD EPYC)"}, {"method": "HSEsol", "program": "our DFT code", "values": {"formation energy": -0.57}, "minus_measured": {"formation energy": -0.041}, "volume_above_measured_percent": -0.9, "magnetic_order": "ferromagnetic, undecided", "vCPU_hours": 24, "longest_run": "Our DFT code, HSEsol relaxation (12 atoms, 5×5×5 k-mesh, spin-polarised, 7 steps): 27 min on 16 vCPUs (AMD EPYC)"}, {"method": "PBE0", "program": "our DFT code", "values": {"formation energy": -0.502}, "minus_measured": {"formation energy": 0.027}, "volume_above_measured_percent": 4.7, "magnetic_order": "ferromagnetic", "vCPU_hours": 18, "longest_run": "Our DFT code, PBE0 single point (12 atoms, 5×5×5 k-mesh, spin-polarised): 10 min on 16 vCPUs (AMD EPYC)"}, {"method": "r²SCANh", "program": "our DFT code", "values": {"formation energy": -0.475}, "minus_measured": {"formation energy": 0.054}, "volume_above_measured_percent": 0.8, "magnetic_order": "ferromagnetic, undecided", "vCPU_hours": 14, "longest_run": "Our DFT code, r²SCANh single point (12 atoms, 5×5×5 k-mesh, spin-polarised): 10 min on 16 vCPUs (AMD EPYC)"}], "the RPA": [{"method": "RPA", "program": "VASP 6.6.1", "structure_from": "r²SCAN", "magnetic_order_of_its_ground_state": "ferromagnetic", "qualified_as": {"formation energy": "from ferromagnetic hcp Co"}, "uncertainty_of_the_calculation": {"formation energy": 0.04, "cohesive energy": 0.21}, "notes": ["In our two tests on magnetic alloys the RPA was no surer than r²SCAN: both came within 0.02 eV per atom of CoPt's measured formation enthalpy, and bound FePt about 0.1 too strongly.", "The RPA's orbitals, r²SCAN's and not PBEsol's, were chosen here partly because they matched measured energies and volumes slightly better, in tests that may have included this crystal."], "values": {"formation energy": -0.4, "cohesive energy": 3.63}, "minus_measured": {"formation energy": 0.13, "cohesive energy": -0.29}}]}, "without_a_value": [{"methods": ["r²SCAN0 in our DFT code"], "why": "It gave no result. The electrons lost their state as the crystal relaxed in r²SCAN0."}, {"methods": ["AM05 in VASP"], "why": "It ran, and gave no value of this that we count. Its report says: Elemental S couldn't be calculated in AM05, so there is no formation energy."}, {"methods": ["PBE+U in our DFT code"], "why": "It ran, and gave no value of this that we count."}, {"methods": ["SCAN in VASP"], "why": "Our set-up doesn't run it."}, {"methods": ["AFQMC on cohesion, on r²SCAN in our DFT code"], "why": "Our set-up doesn't run it: As it's set up here, AFQMC walks closed shells at one k-point, so it takes only an insulator without moments, and this crystal isn't one."}, {"methods": ["diffusion Monte Carlo on cohesion, on r²SCAN in our DFT code"], "why": "Our set-up doesn't run it: As it's set up here, diffusion Monte Carlo takes only an insulator without moments, and this crystal isn't one."}], "notes_on_the_results": {"notes_on_several_methods": [{"methods": ["B3LYP", "HSE06", "HSE06+D3", "HSEsol", "PBE0"], "note": "Its relaxed structure has space group Pbca."}]}}